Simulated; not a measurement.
{"formula": "LiBa4Ga5Se12", "space_group": "P-42_1c", "property": "cell", "units": {"volume": "Å³ per atom", "a": "Å", "c": "Å"}, "notes": ["The measured volume is a single paper's, mostly at room temperature, and other papers' can differ from it by 1 or 2%.", "A calculated cell leaves out zero-point and thermal expansion, unless its method names them.", "The starting structure is a measured one from the Crystallography Open Database, with 44 atoms in the primitive cell.", "A method without structure_from relaxed the crystal itself. Its time sums all of its runs on this crystal, with any search of magnetic orders. A method with structure_from starts from that ground state, whose runs its time leaves out, and so does one with relaxed_again_from, which then relaxes the crystal by its own method. Runs on elements and free atoms, which many crystals share, are mostly left out too. Machines differ, so like runs' times can differ severalfold. K-points are counted before symmetry."], "measured": [{"quantity": "volume", "value": 27.35, "conditions": "at 93 K", "source": "Yin et al., Dalton Transactions, 2012; COD 7018053"}, {"quantity": "a", "value": 13.591, "conditions": "at 93 K", "source": "Yin et al., Dalton Transactions, 2012; COD 7018053"}, {"quantity": "c", "value": 6.515, "conditions": "at 93 K", "source": "Yin et al., Dalton Transactions, 2012; COD 7018053"}], "calculated": {"the local density approximation": [{"method": "LDA", "program": "our DFT code", "values": {"volume": 26.09, "a": 13.392, "c": 6.402}, "minus_measured": {"volume": -1.26, "a": -0.199, "c": -0.113}, "volume_above_measured_percent": -4.6, "vCPU_hours": 0.85, "longest_run": "Our DFT code, LDA single point (44 atoms, 32 k-points): 3.0 min on 4 vCPUs (Intel Xeon)"}], "GGAs": [{"method": "AM05", "program": "VASP 6.6.1", "values": {"volume": 27.62, "a": 13.668, "c": 6.505}, "minus_measured": {"volume": 0.27, "a": 0.077, "c": -0.01}, "volume_above_measured_percent": 1.0}, {"method": "BLYP", "program": "our DFT code", "values": {"volume": 30.67, "a": 14.179, "c": 6.713}, "minus_measured": {"volume": 3.32, "a": 0.588, "c": 0.198}, "volume_above_measured_percent": 12.2, "vCPU_hours": 0.99, "longest_run": "Our DFT code, BLYP single point (44 atoms, 32 k-points): 3.4 min on 4 vCPUs (Intel Xeon)"}, {"method": "PBE", "program": "VASP 6.6.1", "values": {"volume": 28.74, "a": 13.859, "c": 6.583}, "minus_measured": {"volume": 1.39, "a": 0.268, "c": 0.068}, "volume_above_measured_percent": 5.1}, {"method": "PBE", "program": "our DFT code", "values": {"volume": 28.71, "a": 13.849, "c": 6.585}, "minus_measured": {"volume": 1.36, "a": 0.258, "c": 0.07}, "volume_above_measured_percent": 5.0, "vCPU_hours": 0.8, "longest_run": "Our DFT code, PBE single point (44 atoms, 32 k-points): 3.3 min on 4 vCPUs (Intel Xeon)"}, {"method": "PBEsol", "program": "our DFT code", "values": {"volume": 27.06, "a": 13.564, "c": 6.472}, "minus_measured": {"volume": -0.29, "a": -0.027, "c": -0.043}, "volume_above_measured_percent": -1.0, "vCPU_hours": 0.8, "longest_run": "Our DFT code, PBEsol single point with band energies (44 atoms, 8 k-points, bands at 5 k-points): 2.6 min on 4 vCPUs (Intel Xeon)"}, {"method": "PBEsol", "program": "VASP 6.6.1", "values": {"volume": 27.09, "a": 13.57, "c": 6.473}, "minus_measured": {"volume": -0.26, "a": -0.021, "c": -0.042}, "volume_above_measured_percent": -0.9}, {"method": "revPBE", "program": "our DFT code", "values": {"volume": 29.79, "a": 14.036, "c": 6.654}, "minus_measured": {"volume": 2.44, "a": 0.445, "c": 0.139}, "volume_above_measured_percent": 8.9, "vCPU_hours": 0.88, "longest_run": "Our DFT code, revPBE single point (44 atoms, 8 k-points, spin-polarised): 2.1 min on 4 vCPUs (Intel Xeon)"}, {"method": "RPBE", "program": "our DFT code", "values": {"volume": 30.18, "a": 14.104, "c": 6.676}, "minus_measured": {"volume": 2.83, "a": 0.513, "c": 0.161}, "volume_above_measured_percent": 10.4, "vCPU_hours": 0.98, "longest_run": "Our DFT code, RPBE single point (44 atoms, 32 k-points): 3.4 min on 4 vCPUs (Intel Xeon)"}], "GGAs with dispersion forces": [{"method": "BEEF-vdW", "program": "VASP 6.6.1", "values": {"volume": 29.26, "a": 13.936, "c": 6.629}, "minus_measured": {"volume": 1.91, "a": 0.345, "c": 0.114}, "volume_above_measured_percent": 7.0}, {"method": "optB86b-vdW", "program": "VASP 6.6.1", "values": {"volume": 27.7, "a": 13.662, "c": 6.53}, "minus_measured": {"volume": 0.35, "a": 0.071, "c": 0.015}, "volume_above_measured_percent": 1.3}, {"method": "optB88-vdW", "program": "VASP 6.6.1", "values": {"volume": 28.16, "a": 13.742, "c": 6.561}, "minus_measured": {"volume": 0.81, "a": 0.151, "c": 0.046}, "volume_above_measured_percent": 3.0}, {"method": "PBE+D3", "program": "our DFT code", "values": {"volume": 27.3, "a": 13.593, "c": 6.501}, "minus_measured": {"volume": -0.05, "a": 0.002, "c": -0.014}, "volume_above_measured_percent": -0.2, "vCPU_hours": 0.86, "longest_run": "Our DFT code, PBE+D3 single point with band energies (44 atoms, 8 k-points, bands at 5 k-points): 2.6 min on 4 vCPUs (Intel Xeon)"}, {"method": "rev-vdW-DF2", "program": "VASP 6.6.1", "values": {"volume": 27.78, "a": 13.678, "c": 6.534}, "minus_measured": {"volume": 0.43, "a": 0.087, "c": 0.019}, "volume_above_measured_percent": 1.6}, {"method": "revPBE+D3", "program": "our DFT code", "values": {"volume": 26.99, "a": 13.526, "c": 6.491}, "minus_measured": {"volume": -0.36, "a": -0.065, "c": -0.024}, "volume_above_measured_percent": -1.3, "vCPU_hours": 0.92, "longest_run": "Our DFT code, revPBE+D3 single point with band energies (44 atoms, 8 k-points, bands at 5 k-points): 2.5 min on 4 vCPUs (Intel Xeon)"}, {"method": "rVV10", "program": "VASP 6.6.1", "values": {"volume": 28.68, "a": 13.828, "c": 6.599}, "minus_measured": {"volume": 1.33, "a": 0.237, "c": 0.084}, "volume_above_measured_percent": 4.9}, {"method": "vdW-DF-cx", "program": "VASP 6.6.1", "values": {"volume": 27.3, "a": 13.591, "c": 6.503}, "minus_measured": {"volume": -0.05, "a": 0.0, "c": -0.012}, "volume_above_measured_percent": -0.2}, {"method": "vdW-DF2", "program": "VASP 6.6.1", "values": {"volume": 30.76, "a": 14.173, "c": 6.738}, "minus_measured": {"volume": 3.41, "a": 0.582, "c": 0.223}, "volume_above_measured_percent": 12.5}, {"method": "vdW-DF3-opt2", "program": "VASP 6.6.1", "values": {"volume": 27.6, "a": 13.646, "c": 6.521}, "minus_measured": {"volume": 0.25, "a": 0.055, "c": 0.006}, "volume_above_measured_percent": 0.9}], "meta-GGAs": [{"method": "LAK", "program": "VASP 6.6.1", "values": {"volume": 29.17, "a": 13.899, "c": 6.645}, "minus_measured": {"volume": 1.82, "a": 0.308, "c": 0.13}, "volume_above_measured_percent": 6.7}, {"method": "MS2", "program": "VASP 6.6.1", "values": {"volume": 27.87, "a": 13.703, "c": 6.531}, "minus_measured": {"volume": 0.52, "a": 0.112, "c": 0.016}, "volume_above_measured_percent": 1.9}, {"method": "r²SCAN", "program": "our DFT code", "values": {"volume": 28.05, "a": 13.717, "c": 6.561}, "minus_measured": {"volume": 0.7, "a": 0.126, "c": 0.046}, "volume_above_measured_percent": 2.6, "vCPU_hours": 0.8, "longest_run": "Our DFT code, r²SCAN single point with band energies (44 atoms, 8 k-points, bands at 46 k-points): 76 s on 16 vCPUs (AMD EPYC)"}, {"method": "r²SCAN", "program": "VASP 6.6.1", "values": {"volume": 28.06, "a": 13.72, "c": 6.56}, "minus_measured": {"volume": 0.71, "a": 0.129, "c": 0.045}, "volume_above_measured_percent": 2.6}, {"method": "r²SCAN+D3", "program": "our DFT code", "values": {"volume": 27.47, "a": 13.612, "c": 6.522}, "minus_measured": {"volume": 0.12, "a": 0.021, "c": 0.007}, "volume_above_measured_percent": 0.4, "vCPU_hours": 0.76, "longest_run": "Our DFT code, r²SCAN+D3 single point with band energies (44 atoms, 8 k-points, bands at 46 k-points): 74 s on 16 vCPUs (AMD EPYC)"}, {"method": "r²SCAN+D4", "program": "our DFT code", "values": {"volume": 27.62, "a": 13.641, "c": 6.532}, "minus_measured": {"volume": 0.27, "a": 0.05, "c": 0.017}, "volume_above_measured_percent": 1.0, "vCPU_hours": 0.76, "longest_run": "Our DFT code, r²SCAN+D4 single point with band energies (44 atoms, 8 k-points, bands at 46 k-points): 76 s on 16 vCPUs (AMD EPYC)"}, {"method": "r²SCAN+rVV10", "program": "our DFT code", "values": {"volume": 27.48, "a": 13.612, "c": 6.525}, "minus_measured": {"volume": 0.13, "a": 0.021, "c": 0.01}, "volume_above_measured_percent": 0.5, "vCPU_hours": 1.2, "longest_run": "Our DFT code, r²SCAN+rVV10 single point with band energies (44 atoms, 8 k-points, bands at 46 k-points): 2.4 min on 16 vCPUs (AMD EPYC)"}, {"method": "SCAN", "program": "VASP 6.6.1", "values": {"volume": 27.9, "a": 13.698, "c": 6.544}, "minus_measured": {"volume": 0.55, "a": 0.107, "c": 0.029}, "volume_above_measured_percent": 2.0}], "hybrid functionals": [{"method": "B3LYP", "program": "our DFT code", "values": {"volume": 29.67, "a": 14.01, "c": 6.651}, "minus_measured": {"volume": 2.32, "a": 0.419, "c": 0.136}, "volume_above_measured_percent": 8.5, "vCPU_hours": 3.1, "longest_run": "Our DFT code, B3LYP relaxation (44 atoms, 4 k-points, 7 steps): 2.5 min on 32 vCPUs (AMD EPYC)"}, {"method": "HSE06", "program": "our DFT code", "values": {"volume": 28.13, "a": 13.748, "c": 6.549}, "minus_measured": {"volume": 0.78, "a": 0.157, "c": 0.034}, "volume_above_measured_percent": 2.9, "vCPU_hours": 3.7, "longest_run": "Our DFT code, HSE06 relaxation (44 atoms, 4 k-points, 5 steps): 2.9 min on 32 vCPUs (AMD EPYC)"}, {"method": "HSE06", "program": "VASP 6.6.1", "values": {"volume": 28.1, "a": 13.756, "c": 6.534}, "minus_measured": {"volume": 0.75, "a": 0.165, "c": 0.019}, "volume_above_measured_percent": 2.7}, {"method": "HSE06+D3", "program": "our DFT code", "values": {"volume": 26.45, "a": 13.441, "c": 6.443}, "minus_measured": {"volume": -0.9, "a": -0.15, "c": -0.072}, "volume_above_measured_percent": -3.3, "vCPU_hours": 2.6, "longest_run": "Our DFT code, HSE06+D3 relaxation (44 atoms, 4 k-points, 7 steps): 1.9 min on 32 vCPUs (AMD EPYC)"}, {"method": "HSEsol", "program": "our DFT code", "values": {"volume": 27.07, "a": 13.555, "c": 6.481}, "minus_measured": {"volume": -0.28, "a": -0.036, "c": -0.034}, "volume_above_measured_percent": -1.0, "vCPU_hours": 8.3, "longest_run": "Our DFT code, HSEsol relaxation (44 atoms, 4 k-points, 4 steps): 9.2 min on 32 vCPUs (AMD EPYC)"}, {"method": "PBE0", "program": "our DFT code", "values": {"volume": 28.07, "a": 13.735, "c": 6.547}, "minus_measured": {"volume": 0.72, "a": 0.144, "c": 0.032}, "volume_above_measured_percent": 2.6, "vCPU_hours": 3.6, "longest_run": "Our DFT code, PBE0 relaxation (44 atoms, 4 k-points, 5 steps): 3.5 min on 32 vCPUs (AMD EPYC)"}, {"method": "r²SCAN0", "program": "our DFT code", "values": {"volume": 27.79, "a": 13.675, "c": 6.539}, "minus_measured": {"volume": 0.44, "a": 0.084, "c": 0.024}, "volume_above_measured_percent": 1.6, "vCPU_hours": 3.2, "longest_run": "Our DFT code, r²SCAN0 relaxation (44 atoms, 4 k-points, 4 steps): 2.2 min on 32 vCPUs (AMD EPYC)"}, {"method": "r²SCANh", "program": "our DFT code", "values": {"volume": 27.95, "a": 13.702, "c": 6.551}, "minus_measured": {"volume": 0.6, "a": 0.111, "c": 0.036}, "volume_above_measured_percent": 2.2, "vCPU_hours": 2.5, "longest_run": "Our DFT code, r²SCAN single point with band energies (44 atoms, 8 k-points, bands at 46 k-points): 90 s on 16 vCPUs (AMD EPYC)"}]}, "without_a_value": [{"methods": ["r²SCAN in ABINIT"], "why": "It gave no result. Our own script stopped ABINIT's run of band energies, because its log had been silent for 30 minutes. But ABINIT logs only the first k-point of such a run, so it was probably still working. That is listed as an error, though the stop was ours."}, {"methods": ["revTPSS in VASP"], "why": "Our set-up doesn't run it."}, {"methods": ["r²SCAN-L in VASP"], "why": "Our set-up doesn't run it."}, {"methods": ["OFR2 in VASP"], "why": "Our set-up doesn't run it."}]}